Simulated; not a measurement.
{"formula": "Bi", "space_group": "R-3m", "property": "sound and Debye temperature", "units": {"Debye temperature": "K"}, "notes": ["The starting structure is a measured one from the Crystallography Open Database, with 2 atoms in the primitive cell.", "A method without structure_from relaxed the crystal itself. Its time sums all of its runs on this crystal, with any search of magnetic orders. A method with structure_from starts from that ground state, whose runs its time leaves out, and so does one with relaxed_again_from, which then relaxes the crystal by its own method. Runs on elements and free atoms, which many crystals share, are mostly left out too. Machines differ, so like runs' times can differ severalfold. K-points are counted before symmetry."], "notes_on_several_methods": [{"methods": ["B3LYP, from the polycrystal's moduli", "PBE0, from the polycrystal's moduli", "r²SCAN0, from the polycrystal's moduli", "r²SCANh, from the polycrystal's moduli"], "note": "With unscreened exchange a metal's shear constants may be further off."}], "caution": "Some of these results are doubtful; see the notes after them.", "measured": [{"quantity": "Debye temperature", "value": 120, "conditions": "in the low-temperature limit", "source": "quoted by KnowledgeDoor's Elements Handbook"}], "calculated": {"the local density approximation": [{"method": "LDA, from the elastic constants", "program": "our DFT code", "structure_from": "LDA", "calculation": "Christoffel's equation for sound", "values": {"Debye temperature": 138}, "minus_measured": {"Debye temperature": 18}, "vCPU_hours": 0.54, "longest_run": "Our DFT code, LDA relaxation in a fixed cell for the elastic constants (2 atoms, 18×18×18 k-mesh, 6 steps): 39 s on 16 vCPUs (AMD EPYC)"}], "GGAs": [{"method": "BLYP, from the elastic constants", "program": "our DFT code", "structure_from": "BLYP", "calculation": "Christoffel's equation for sound", "notes": ["BLYP has no long-range dispersion forces, so any speed that rests on contacts between neutral layers, chains or molecules is unsure."], "values": {"Debye temperature": 67.8}, "minus_measured": {"Debye temperature": -52.2}, "vCPU_hours": 0.49, "longest_run": "Our DFT code, BLYP relaxation in a fixed cell for the elastic constants (2 atoms, 18×18×18 k-mesh, 4 steps): 37 s on 16 vCPUs (Intel Xeon)"}, {"method": "PBE, from the elastic constants", "program": "our DFT code", "structure_from": "PBE", "calculation": "Christoffel's equation for sound", "notes": ["PBE has no long-range dispersion forces, so any speed that rests on contacts between neutral layers, chains or molecules is unsure."], "values": {"Debye temperature": 111}, "minus_measured": {"Debye temperature": -9}, "vCPU_hours": 0.61, "longest_run": "Our DFT code, PBE relaxation in a fixed cell for the elastic constants (2 atoms, 18×18×18 k-mesh, 4 steps): 49 s on 16 vCPUs (Intel Xeon)"}, {"method": "PBEsol, from the elastic constants", "program": "our DFT code", "structure_from": "PBEsol", "calculation": "Christoffel's equation for sound", "values": {"Debye temperature": 131}, "minus_measured": {"Debye temperature": 11}, "vCPU_hours": 0.51, "longest_run": "Our DFT code, PBEsol relaxation in a fixed cell for the elastic constants (2 atoms, 18×18×18 k-mesh, 5 steps): 47 s on 16 vCPUs (AMD EPYC)"}, {"method": "revPBE, from the elastic constants", "program": "our DFT code", "structure_from": "revPBE", "calculation": "Christoffel's equation for sound", "notes": ["revPBE has no long-range dispersion forces, so any speed that rests on contacts between neutral layers, chains or molecules is unsure."], "values": {"Debye temperature": 96.7}, "minus_measured": {"Debye temperature": -23.3}, "vCPU_hours": 0.56, "longest_run": "Our DFT code, revPBE relaxation in a fixed cell for the elastic constants (2 atoms, 18×18×18 k-mesh, 4 steps): 46 s on 16 vCPUs (AMD EPYC)"}, {"method": "RPBE, from the elastic constants", "program": "our DFT code", "structure_from": "RPBE", "calculation": "Christoffel's equation for sound", "notes": ["RPBE has no long-range dispersion forces, so any speed that rests on contacts between neutral layers, chains or molecules is unsure."], "values": {"Debye temperature": 89.3}, "minus_measured": {"Debye temperature": -30.7}, "vCPU_hours": 0.47, "longest_run": "Our DFT code, RPBE relaxation in a fixed cell for the elastic constants (2 atoms, 18×18×18 k-mesh, 4 steps): 36 s on 16 vCPUs (Intel Xeon)"}], "GGAs with dispersion forces": [{"method": "BEEF-vdW, from the elastic constants", "program": "VASP 6.6.1", "structure_from": "BEEF-vdW", "calculation": "Christoffel's equation for sound", "values": {"Debye temperature": 106}, "minus_measured": {"Debye temperature": -14}}, {"method": "optB88-vdW, from the elastic constants", "program": "VASP 6.6.1", "structure_from": "optB88-vdW", "calculation": "Christoffel's equation for sound", "values": {"Debye temperature": 120}, "minus_measured": {"Debye temperature": 0}}, {"method": "PBE+D3, from the elastic constants", "program": "our DFT code", "structure_from": "PBE+D3", "calculation": "Christoffel's equation for sound", "values": {"Debye temperature": 135}, "minus_measured": {"Debye temperature": 15}, "vCPU_hours": 0.58, "longest_run": "Our DFT code, PBE+D3 relaxation in a fixed cell for the elastic constants (2 atoms, 18×18×18 k-mesh, 5 steps): 51 s on 16 vCPUs (AMD EPYC)"}, {"method": "rev-vdW-DF2, from the elastic constants", "program": "VASP 6.6.1", "structure_from": "rev-vdW-DF2", "calculation": "Christoffel's equation for sound", "values": {"Debye temperature": 124}, "minus_measured": {"Debye temperature": 4}}, {"method": "revPBE+D3, from the elastic constants", "program": "our DFT code", "structure_from": "revPBE+D3", "calculation": "Christoffel's equation for sound", "values": {"Debye temperature": 142}, "minus_measured": {"Debye temperature": 22}, "vCPU_hours": 0.63, "longest_run": "Our DFT code, revPBE+D3 relaxation in a fixed cell for the elastic constants (2 atoms, 18×18×18 k-mesh, 5 steps): 42 s on 16 vCPUs (AMD EPYC)"}, {"method": "rVV10, from the elastic constants", "program": "VASP 6.6.1", "structure_from": "rVV10", "calculation": "Christoffel's equation for sound", "values": {"Debye temperature": 120}, "minus_measured": {"Debye temperature": 0}}, {"method": "vdW-DF2, from the elastic constants", "program": "VASP 6.6.1", "structure_from": "vdW-DF2", "calculation": "Christoffel's equation for sound", "values": {"Debye temperature": 96.6}, "minus_measured": {"Debye temperature": -23.4}}, {"method": "vdW-DF3-opt2, from the elastic constants", "program": "VASP 6.6.1", "structure_from": "vdW-DF3-opt2", "calculation": "Christoffel's equation for sound", "values": {"Debye temperature": 125}, "minus_measured": {"Debye temperature": 5}}], "meta-GGAs": [{"method": "LAK, from the elastic constants", "program": "VASP 6.6.1", "structure_from": "LAK", "calculation": "Christoffel's equation for sound", "notes": ["LAK has no long-range dispersion forces, so any speed that rests on contacts between neutral layers, chains or molecules is unsure."], "values": {"Debye temperature": 89.9}, "minus_measured": {"Debye temperature": -30.1}}, {"method": "r²SCAN+D3, from the elastic constants", "program": "our DFT code", "structure_from": "r²SCAN+D3", "calculation": "Christoffel's equation for sound", "values": {"Debye temperature": 126}, "minus_measured": {"Debye temperature": 6}, "vCPU_hours": 1.3, "longest_run": "Our DFT code, r²SCAN+D3 relaxation in a fixed cell for the elastic constants (2 atoms, 18×18×18 k-mesh, 4 steps): 98 s on 16 vCPUs (AMD EPYC)"}, {"method": "r²SCAN+D4, from the elastic constants", "program": "our DFT code", "structure_from": "r²SCAN+D4", "calculation": "Christoffel's equation for sound", "values": {"Debye temperature": 122}, "minus_measured": {"Debye temperature": 2}, "vCPU_hours": 1.3, "longest_run": "Our DFT code, r²SCAN+D4 relaxation in a fixed cell for the elastic constants (2 atoms, 18×18×18 k-mesh, 4 steps): 95 s on 16 vCPUs (Intel Xeon)"}, {"method": "r²SCAN+rVV10, from the elastic constants", "program": "our DFT code", "structure_from": "r²SCAN+rVV10", "calculation": "Christoffel's equation for sound", "values": {"Debye temperature": 128}, "minus_measured": {"Debye temperature": 8}, "vCPU_hours": 0.84, "longest_run": "Our DFT code, r²SCAN+rVV10 relaxation in a fixed cell for the elastic constants (2 atoms, 18×18×18 k-mesh, 4 steps): 59 s on 16 vCPUs (AMD EPYC)"}, {"method": "r²SCAN, from the elastic constants", "program": "our DFT code", "structure_from": "r²SCAN", "calculation": "Christoffel's equation for sound", "notes": ["r²SCAN has no long-range dispersion forces, so any speed that rests on contacts between neutral layers, chains or molecules is unsure."], "values": {"Debye temperature": 114}, "minus_measured": {"Debye temperature": -6}, "vCPU_hours": 0.69, "longest_run": "Our DFT code, r²SCAN relaxation in a fixed cell for the elastic constants (2 atoms, 18×18×18 k-mesh, 4 steps): 41 s on 16 vCPUs (AMD EPYC)"}, {"method": "r²SCAN, from the elastic constants", "program": "VASP 6.6.1", "structure_from": "r²SCAN", "calculation": "Christoffel's equation for sound", "notes": ["r²SCAN has no long-range dispersion forces, so any speed that rests on contacts between neutral layers, chains or molecules is unsure."], "values": {"Debye temperature": 116}, "minus_measured": {"Debye temperature": -4}}], "hybrid functionals": [{"method": "B3LYP, from the polycrystal's moduli", "program": "our DFT code", "structure_from": "B3LYP", "calculation": "small strains in a hybrid", "notes": ["Our DFT code strained the relaxed crystal in B3LYP. Its stresses are corrected for a coarse k-mesh by runs of r²SCAN."], "caution": "Some of these results are doubtful; see the notes after them.", "values": {"Debye temperature": 91.1}, "minus_measured": {"Debye temperature": -28.9}, "vCPU_hours": 13, "longest_run": "Our DFT code, B3LYP relaxation in a fixed cell for the elastic constants (2 atoms, 675 k-points, 3 steps): 8.9 min on 16 vCPUs (Intel Xeon)", "notes_on_the_results": {"notes": ["With 1,024 k-points on the coarse mesh in place of 675, the bulk and shear moduli are 13.9 and 7.4 GPa, and single strains' stiffnesses move by up to 3%."]}}, {"method": "HSE06+D3, from the polycrystal's moduli", "program": "our DFT code", "structure_from": "HSE06+D3", "calculation": "small strains in HSE06", "notes": ["Our DFT code strained the relaxed crystal in HSE06+D3. Its stresses are corrected for a coarse k-mesh by runs of r²SCAN+rVV10."], "caution": "Some of these results are doubtful; see the notes after them.", "values": {"Debye temperature": 161}, "minus_measured": {"Debye temperature": 41}, "vCPU_hours": 6.4, "longest_run": "Our DFT code, HSE06+D3 single point for the elastic constants (2 atoms, 10×10×10 k-mesh): 3.4 min on 16 vCPUs (Intel Xeon)", "notes_on_the_results": {"notes": ["With 1,000 k-points on the coarse mesh in place of 729, the bulk and shear moduli are 46.2 and 25.5 GPa, and single strains' stiffnesses move by up to 1%."]}}, {"method": "HSEsol, from the polycrystal's moduli", "program": "our DFT code", "structure_from": "HSEsol", "calculation": "small strains in a hybrid", "notes": ["Our DFT code strained the relaxed crystal in HSEsol. Its stresses are corrected for a coarse k-mesh by runs of r²SCAN."], "caution": "Some of these results are doubtful; see the notes after them.", "values": {"Debye temperature": 144}, "minus_measured": {"Debye temperature": 24}, "vCPU_hours": 8.1, "longest_run": "Our DFT code, HSEsol relaxation in a fixed cell for the elastic constants (2 atoms, 9×9×9 k-mesh, 3 steps): 4.9 min on 16 vCPUs (Intel Xeon)", "notes_on_the_results": {"notes": ["With 1,000 k-points on the coarse mesh in place of 729, the bulk and shear moduli are 39.2 and 20.1 GPa, and single strains' stiffnesses move by up to 1%."]}}, {"method": "PBE0, from the polycrystal's moduli", "program": "our DFT code", "structure_from": "PBE0", "calculation": "small strains in a hybrid", "notes": ["Our DFT code strained the relaxed crystal in PBE0. Its stresses are corrected for a coarse k-mesh by runs of r²SCAN."], "caution": "Some of these results are doubtful; see the notes after them.", "values": {"Debye temperature": 131}, "minus_measured": {"Debye temperature": 11}, "vCPU_hours": 8.0, "longest_run": "Our DFT code, PBE0 single point for the elastic constants (2 atoms, 1,024 k-points): 5.0 min on 16 vCPUs (AMD EPYC)", "notes_on_the_results": {"notes": ["With 1,024 k-points on the coarse mesh in place of 729, the bulk and shear moduli are 31.0 and 17.1 GPa, and single strains' stiffnesses move by up to 12%."]}}, {"method": "r²SCAN0, from the polycrystal's moduli", "program": "our DFT code", "structure_from": "r²SCAN0", "calculation": "small strains in a hybrid", "notes": ["Our DFT code strained the relaxed crystal in r²SCAN0. Its stresses are corrected for a coarse k-mesh by runs of r²SCAN."], "caution": "Some of these results are doubtful; see the notes after them.", "values": {"Debye temperature": 129}, "minus_measured": {"Debye temperature": 9}, "vCPU_hours": 10, "longest_run": "Our DFT code, r²SCAN0 relaxation in a fixed cell for the elastic constants (2 atoms, 675 k-points, 4 steps): 10 min on 16 vCPUs (Intel Xeon)", "notes_on_the_results": {"notes": ["With 800 k-points on the coarse mesh in place of 675, the bulk and shear moduli are 27.1 and 15.0 GPa, and single strains' stiffnesses move by up to 10%."]}}, {"method": "r²SCANh, from the polycrystal's moduli", "program": "our DFT code", "structure_from": "r²SCANh", "calculation": "small strains in a hybrid", "notes": ["Our DFT code strained the relaxed crystal in r²SCANh. Its stresses are corrected for a coarse k-mesh by runs of r²SCAN."], "caution": "Some of these results are doubtful; see the notes after them.", "values": {"Debye temperature": 124}, "minus_measured": {"Debye temperature": 4}, "vCPU_hours": 9.1, "longest_run": "Our DFT code, r²SCANh single point for the elastic constants (2 atoms, 1,024 k-points): 5.8 min on 16 vCPUs (AMD EPYC)", "notes_on_the_results": {"notes": ["With 1,024 k-points on the coarse mesh in place of 729, the bulk and shear moduli are 29.2 and 14.8 GPa, and single strains' stiffnesses move by up to 5%."]}}]}, "without_a_value": [{"methods": ["small strains in HSE06, on HSE06 in our DFT code"], "why": "It ran, and gave no value of this that we count."}, {"methods": ["Christoffel's equation for sound, on AM05 in VASP"], "why": "It ran, and gave no value of this that we count. Its report says: Sound, from the elastic constants by VASP's AM05: not settled. The energy jumps in a strained cell, as it does where the electrons end in another state, so the stresses give no reliable elastic constants."}, {"methods": ["Christoffel's equation for sound, on optB86b-vdW in VASP"], "why": "It ran, and gave no value of this that we count. Its report says: Sound, from the elastic constants by VASP's optB86b-vdW: not settled. The energy jumps in a strained cell, as it does where the electrons end in another state, so the stresses give no reliable elastic constants."}, {"methods": ["Christoffel's equation for sound, on vdW-DF-cx in VASP"], "why": "It ran, and gave no value of this that we count. Its report says: Sound, from the elastic constants by VASP's vdW-DF-cx: not settled. The energy jumps in a strained cell, as it does where the electrons end in another state, so the stresses give no reliable elastic constants."}, {"methods": ["Christoffel's equation for sound, on SCAN in VASP"], "why": "It ran, and gave no value of this that we count. Its report says: Sound, from the elastic constants by VASP's SCAN: not settled. The energy jumps in a strained cell, as it does where the electrons end in another state, so the stresses give no reliable elastic constants."}, {"methods": ["Christoffel's equation for sound, on revTPSS in VASP"], "why": "It ran, and gave no value of this that we count. Its report says: Sound, from the elastic constants by VASP's revTPSS: not settled. The energy jumps in a strained cell, as it does where the electrons end in another state, so the stresses give no reliable elastic constants."}, {"methods": ["Christoffel's equation for sound, on MS2 in VASP"], "why": "It ran, and gave no value of this that we count. Its report says: Sound, from the elastic constants by VASP's MS2: not settled. The energy jumps in a strained cell, as it does where the electrons end in another state, so the stresses give no reliable elastic constants."}, {"methods": ["Christoffel's equation for sound, on OFR2 in VASP"], "why": "It ran, and gave no value of this that we count. Its report says: Sound, from the elastic constants by VASP's OFR2: not settled. The energy jumps in a strained cell, as it does where the electrons end in another state, so the stresses give no reliable elastic constants."}], "notes_on_the_results": {"notes_on_several_methods": [{"methods": ["B3LYP, from the polycrystal's moduli", "HSE06+D3, from the polycrystal's moduli", "HSEsol, from the polycrystal's moduli", "PBE0, from the polycrystal's moduli", "r²SCAN0, from the polycrystal's moduli", "r²SCANh, from the polycrystal's moduli"], "note": "r²SCAN has next to no gap there, so that correction is rough."}]}}